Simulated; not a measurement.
{"formula": "CeRu2Si2", "space_group": "I4/mmm", "property": "magnetic order and moments", "units": {}, "notes": ["The measured volume is a single paper's, mostly at room temperature, and other papers' can differ from it by 1 or 2%.", "The starting structure is a measured one from the Crystallography Open Database, with 5 atoms in the primitive cell.", "Each ground state has the lowest of a few collinear magnetic orders, which needn't be the real crystal's.", "A method without structure_from relaxed the crystal itself. Its time sums all of its runs on this crystal, with any search of magnetic orders. A method with structure_from starts from that ground state, whose runs its time leaves out, and so does one with relaxed_again_from, which then relaxes the crystal by its own method. Runs on elements and free atoms, which many crystals share, are mostly left out too. Machines differ, so like runs' times can differ severalfold. K-points are counted before symmetry."], "measured": [{"quantity": "magnetic order", "value": "none", "conditions": "down to 170 μK, by ac susceptibility and static magnetisation, on a single crystal", "source": "Takahashi et al., arXiv:cond-mat/0212238, 2002"}], "calculated": {"the local density approximation": [{"method": "LDA, among collinear orders", "program": "our DFT code", "values": {"magnetic order": "none"}, "volume_above_measured_percent": -5.2, "vCPU_hours": 0.29, "longest_run": "Our DFT code, LDA single point (10 atoms, 216 k-points, spin-polarised, light settings): 48 s on 4 vCPUs (Intel Xeon)"}], "GGAs": [{"method": "AM05, among collinear orders", "program": "VASP 6.6.1", "values": {"magnetic order": "none"}, "volume_above_measured_percent": -3.8}, {"method": "BLYP, among collinear orders", "program": "our DFT code", "qualified_as": {"magnetic order": "undecided"}, "values": {"magnetic order": "ferromagnetic"}, "volume_above_measured_percent": 5.9, "vCPU_hours": 0.41, "longest_run": "Our DFT code, BLYP single point (20 atoms, 98 k-points, spin-polarised, light settings): 78 s on 4 vCPUs (AMD EPYC)"}, {"method": "PBE, among collinear orders", "program": "our DFT code", "qualified_as": {"magnetic order": "undecided"}, "values": {"magnetic order": "antiferromagnetic"}, "volume_above_measured_percent": -0.3, "vCPU_hours": 2.4, "longest_run": "Our DFT code, PBE single point (5 atoms, 1,125 k-points, spin-polarised): 64 s on 16 vCPUs (AMD EPYC)"}, {"method": "PBEsol, among collinear orders", "program": "our DFT code", "qualified_as": {"magnetic order": "undecided"}, "values": {"magnetic order": "antiferromagnetic"}, "volume_above_measured_percent": -3.4, "vCPU_hours": 1.1, "longest_run": "Our DFT code, PBEsol single point (10 atoms, 576 k-points, spin-polarised): 43 s on 4 vCPUs (AMD EPYC)"}, {"method": "revPBE, among collinear orders", "program": "our DFT code", "qualified_as": {"magnetic order": "undecided"}, "values": {"magnetic order": "antiferromagnetic"}, "volume_above_measured_percent": 1.0, "vCPU_hours": 2.1, "longest_run": "Our DFT code, revPBE single point (10 atoms, 576 k-points, spin-polarised): 64 s on 16 vCPUs (Intel Xeon)"}, {"method": "RPBE, among collinear orders", "program": "our DFT code", "qualified_as": {"magnetic order": "undecided"}, "values": {"magnetic order": "antiferromagnetic"}, "volume_above_measured_percent": 1.5, "vCPU_hours": 0.59, "longest_run": "Our DFT code, RPBE single point (10 atoms, 576 k-points, spin-polarised): 53 s on 4 vCPUs (AMD EPYC)"}], "GGAs with dispersion forces": [{"method": "PBE+D3, among collinear orders", "program": "our DFT code", "qualified_as": {"magnetic order": "undecided"}, "values": {"magnetic order": "antiferromagnetic"}, "volume_above_measured_percent": -3.5, "vCPU_hours": 1.8, "longest_run": "Our DFT code, PBE+D3 single point (10 atoms, 576 k-points, spin-polarised): 92 s on 4 vCPUs (AMD EPYC)"}, {"method": "revPBE+D3, among collinear orders", "program": "our DFT code", "qualified_as": {"magnetic order": "undecided"}, "values": {"magnetic order": "antiferromagnetic"}, "volume_above_measured_percent": -4.9, "vCPU_hours": 1.4, "longest_run": "Our DFT code, revPBE+D3 single point (10 atoms, 576 k-points, spin-polarised): 1.8 min on 4 vCPUs (AMD EPYC)"}, {"method": "vdW-DF-cx, among collinear orders", "program": "VASP 6.6.1", "values": {"magnetic order": "none"}, "volume_above_measured_percent": -2.7}, {"method": "vdW-DF2, among collinear orders", "program": "VASP 6.6.1", "values": {"magnetic order": "ferromagnetic"}, "volume_above_measured_percent": 8.6}], "meta-GGAs": [{"method": "MS2, among collinear orders", "program": "VASP 6.6.1", "qualified_as": {"magnetic order": "undecided"}, "notes": ["In our tests on magnetic metals, MS2's runs in VASP on one structure settled in states up to 0.17 eV per atom apart."], "caution": "Some of these results are doubtful; see the notes after them.", "values": {"magnetic order": "ferromagnetic"}, "volume_above_measured_percent": -2.2, "notes_on_the_results": {"notes": ["The rougher runs and the final ones disagree by far more than their k-points explain, so they probably reached different fillings of the orbitals. So the differences from parallel spins in the list aren't couplings of the spins and aren't counted as such, and the order is in doubt."]}}, {"method": "OFR2, among collinear orders", "program": "VASP 6.6.1", "values": {"magnetic order": "none"}, "volume_above_measured_percent": -2.5}, {"method": "revTPSS, among collinear orders", "program": "VASP 6.6.1", "qualified_as": {"magnetic order": "undecided"}, "values": {"magnetic order": "antiferromagnetic"}, "volume_above_measured_percent": -3.1}, {"method": "r²SCAN+D3, among collinear orders", "program": "our DFT code", "values": {"magnetic order": "ferromagnetic"}, "volume_above_measured_percent": -1.6, "vCPU_hours": 5.0, "longest_run": "Our DFT code, r²SCAN+D3 single point (20 atoms, 432 k-points, spin-polarised): 7.5 min on 16 vCPUs (AMD EPYC)"}, {"method": "r²SCAN+D4, among collinear orders", "program": "our DFT code", "values": {"magnetic order": "ferromagnetic"}, "volume_above_measured_percent": -1.0, "vCPU_hours": 7.5, "longest_run": "Our DFT code, r²SCAN+D4 single point (20 atoms, 288 k-points, spin-polarised): 8.9 min on 32 vCPUs (AMD EPYC)"}, {"method": "r²SCAN+rVV10, among collinear orders", "program": "our DFT code", "values": {"magnetic order": "ferromagnetic"}, "volume_above_measured_percent": -1.0, "vCPU_hours": 2.9, "longest_run": "Our DFT code, r²SCAN+rVV10 single point (20 atoms, 144 k-points, spin-polarised, light settings): 3.2 min on 16 vCPUs (AMD EPYC)"}, {"method": "r²SCAN, among collinear orders", "program": "our DFT code", "values": {"magnetic order": "ferromagnetic"}, "volume_above_measured_percent": 0.0, "vCPU_hours": 3.8, "longest_run": "Our DFT code, r²SCAN single point (20 atoms, 432 k-points, spin-polarised): 8.6 min on 16 vCPUs (AMD EPYC)"}, {"method": "r²SCAN, among collinear orders", "program": "VASP 6.6.1", "values": {"magnetic order": "ferromagnetic"}, "volume_above_measured_percent": 0.0}, {"method": "SCAN, among collinear orders", "program": "VASP 6.6.1", "values": {"magnetic order": "ferromagnetic"}, "volume_above_measured_percent": -1.9}], "hybrid functionals": [{"method": "B3LYP, among a few collinear orders from r²SCAN's search", "program": "our DFT code", "qualified_as": {"magnetic order": "undecided"}, "values": {"magnetic order": "ferromagnetic"}, "volume_above_measured_percent": 5.8, "vCPU_hours": 22, "longest_run": "Our DFT code, B3LYP relaxation (10 atoms, 108 k-points, spin-polarised, 6 steps): 27 min on 16 vCPUs (AMD EPYC)"}, {"method": "HSE06+D3, among a few collinear orders from r²SCAN's search", "program": "our DFT code", "qualified_as": {"magnetic order": "undecided"}, "values": {"magnetic order": "antiferromagnetic"}, "volume_above_measured_percent": -3.9, "vCPU_hours": 13, "longest_run": "Our DFT code, HSE06+D3 relaxation (10 atoms, 108 k-points, spin-polarised, 6 steps): 16 min on 16 vCPUs (AMD EPYC)"}, {"method": "HSE06, among a few collinear orders from r²SCAN's search", "program": "our DFT code", "qualified_as": {"magnetic order": "undecided"}, "values": {"magnetic order": "antiferromagnetic"}, "volume_above_measured_percent": 0.9, "vCPU_hours": 16, "longest_run": "Our DFT code, HSE06 relaxation (10 atoms, 108 k-points, spin-polarised, 6 steps): 23 min on 16 vCPUs (AMD EPYC)"}, {"method": "HSEsol, among a few collinear orders from r²SCAN's search", "program": "our DFT code", "qualified_as": {"magnetic order": "undecided"}, "values": {"magnetic order": "antiferromagnetic"}, "volume_above_measured_percent": -1.4, "vCPU_hours": 16, "longest_run": "Our DFT code, HSEsol relaxation (10 atoms, 108 k-points, spin-polarised, 5 steps): 21 min on 16 vCPUs (AMD EPYC)"}, {"method": "PBE0, among a few collinear orders from r²SCAN's search", "program": "our DFT code", "qualified_as": {"magnetic order": "undecided"}, "values": {"magnetic order": "antiferromagnetic"}, "volume_above_measured_percent": 1.0, "vCPU_hours": 28, "longest_run": "Our DFT code, PBE0 relaxation (10 atoms, 108 k-points, spin-polarised, 6 steps): 53 min on 16 vCPUs (AMD EPYC)"}, {"method": "r²SCAN0, among a few collinear orders from r²SCAN's search", "program": "our DFT code", "values": {"magnetic order": "antiferromagnetic"}, "volume_above_measured_percent": 1.1, "vCPU_hours": 23, "longest_run": "Our DFT code, r²SCAN0 relaxation (10 atoms, 108 k-points, spin-polarised, 5 steps): 24 min on 16 vCPUs (AMD EPYC)"}, {"method": "r²SCANh, among a few collinear orders from r²SCAN's search", "program": "our DFT code", "qualified_as": {"magnetic order": "undecided"}, "values": {"magnetic order": "antiferromagnetic"}, "volume_above_measured_percent": 1.2, "vCPU_hours": 13, "longest_run": "Our DFT code, r²SCANh relaxation (10 atoms, 108 k-points, spin-polarised, 7 steps): 22 min on 16 vCPUs (AMD EPYC)"}]}, "without_a_value": [{"methods": ["optB86b-vdW in VASP", "vdW-DF3-opt2 in VASP", "LAK in VASP"], "why": "It gave no result. The electrons settled in another state when the bands were calculated."}]}